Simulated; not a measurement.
{"formula": "KAsSe2", "space_group": "Cc", "property": "cell", "units": {"volume": "Å³ per atom", "a": "Å", "b": "Å", "c": "Å", "β": "degrees"}, "notes": ["The measured volume is a single paper's, mostly at room temperature, and other papers' can differ from it by 1 or 2%.", "A calculated cell leaves out zero-point and thermal expansion, unless its method names them.", "The starting structure is a calculated one from the Materials Project, with 16 atoms in the primitive cell.", "It is sometimes given in P1, a subgroup of this structure's Cc.", "The measured cell has been carried to the calculated one's setting, which needn't be its paper's.", "A method without structure_from relaxed the crystal itself. Its time sums all of its runs on this crystal, with any search of magnetic orders. A method with structure_from starts from that ground state, whose runs its time leaves out, and so does one with relaxed_again_from, which then relaxes the crystal by its own method. Runs on elements and free atoms, which many crystals share, are mostly left out too. Machines differ, so like runs' times can differ severalfold. K-points are counted before symmetry."], "measured": [{"quantity": "volume", "value": 30.78, "conditions": "at an unlisted temperature", "source": "Sheldrick and Häusler, Zeitschrift für anorganische und allgemeine Chemie 561, 139, 1988; COD 1540955"}, {"quantity": "a", "value": 7.75, "conditions": "at an unlisted temperature", "source": "Sheldrick and Häusler, Zeitschrift für anorganische und allgemeine Chemie 561, 139, 1988; COD 1540955"}, {"quantity": "b", "value": 10.576, "conditions": "at an unlisted temperature", "source": "Sheldrick and Häusler, Zeitschrift für anorganische und allgemeine Chemie 561, 139, 1988; COD 1540955"}, {"quantity": "c", "value": 12.627, "conditions": "at an unlisted temperature", "source": "Sheldrick and Häusler, Zeitschrift für anorganische und allgemeine Chemie 561, 139, 1988; COD 1540955"}, {"quantity": "β", "value": 107.87, "conditions": "at an unlisted temperature", "source": "Sheldrick and Häusler, Zeitschrift für anorganische und allgemeine Chemie 561, 139, 1988; COD 1540955"}], "calculated": {"the local density approximation": [{"method": "LDA", "program": "our DFT code", "values": {"volume": 27.88, "a": 7.524, "b": 10.107, "c": 12.39, "β": 108.75}, "minus_measured": {"volume": -2.9, "a": -0.226, "b": -0.469, "c": -0.237, "β": 0.88}, "volume_above_measured_percent": -9.4, "vCPU_hours": 0.29, "longest_run": "Our DFT code, LDA relaxation (16 atoms, 24 k-points, 10 steps): 51 s on 4 vCPUs (Intel Xeon)"}], "GGAs": [{"method": "AM05", "program": "VASP 6.6.1", "values": {"volume": 33.49, "a": 7.834, "b": 11.269, "c": 12.666, "β": 106.57}, "minus_measured": {"volume": 2.71, "a": 0.084, "b": 0.693, "c": 0.039, "β": -1.3}, "volume_above_measured_percent": 8.8}, {"method": "BLYP", "program": "our DFT code", "values": {"volume": 37.87, "a": 8.135, "b": 11.768, "c": 13.275, "β": 107.52}, "minus_measured": {"volume": 7.09, "a": 0.385, "b": 1.192, "c": 0.648, "β": -0.35}, "volume_above_measured_percent": 23.0, "vCPU_hours": 0.34, "longest_run": "Our DFT code, BLYP relaxation (16 atoms, 24 k-points, 10 steps): 65 s on 4 vCPUs (Intel Xeon)"}, {"method": "PBE", "program": "VASP 6.6.1", "values": {"volume": 34.26, "a": 7.935, "b": 11.228, "c": 12.886, "β": 107.24}, "minus_measured": {"volume": 3.48, "a": 0.185, "b": 0.652, "c": 0.259, "β": -0.63}, "volume_above_measured_percent": 11.3}, {"method": "PBE", "program": "our DFT code", "values": {"volume": 34.26, "a": 7.917, "b": 11.254, "c": 12.884, "β": 107.25}, "minus_measured": {"volume": 3.48, "a": 0.167, "b": 0.678, "c": 0.257, "β": -0.62}, "volume_above_measured_percent": 11.3, "vCPU_hours": 0.3, "longest_run": "Our DFT code, PBE relaxation (16 atoms, 24 k-points, 9 steps): 51 s on 4 vCPUs (Intel Xeon)"}, {"method": "PBEsol", "program": "our DFT code", "values": {"volume": 30.66, "a": 7.738, "b": 10.578, "c": 12.576, "β": 107.64}, "minus_measured": {"volume": -0.12, "a": -0.012, "b": 0.002, "c": -0.051, "β": -0.23}, "volume_above_measured_percent": -0.4, "vCPU_hours": 0.31, "longest_run": "Our DFT code, PBEsol relaxation (16 atoms, 24 k-points, 10 steps): 56 s on 4 vCPUs (Intel Xeon)"}, {"method": "PBEsol", "program": "VASP 6.6.1", "values": {"volume": 30.63, "a": 7.741, "b": 10.571, "c": 12.571, "β": 107.68}, "minus_measured": {"volume": -0.15, "a": -0.009, "b": -0.005, "c": -0.056, "β": -0.19}, "volume_above_measured_percent": -0.5}, {"method": "revPBE", "program": "our DFT code", "values": {"volume": 37.86, "a": 8.115, "b": 11.905, "c": 13.079, "β": 106.5}, "minus_measured": {"volume": 7.08, "a": 0.365, "b": 1.329, "c": 0.452, "β": -1.37}, "volume_above_measured_percent": 23.0, "vCPU_hours": 0.37, "longest_run": "Our DFT code, revPBE relaxation (16 atoms, 24 k-points, 11 steps): 63 s on 4 vCPUs (Intel Xeon)"}, {"method": "RPBE", "program": "our DFT code", "values": {"volume": 38.48, "a": 8.162, "b": 11.972, "c": 13.151, "β": 106.64}, "minus_measured": {"volume": 7.7, "a": 0.412, "b": 1.396, "c": 0.524, "β": -1.23}, "volume_above_measured_percent": 25.0, "vCPU_hours": 0.36, "longest_run": "Our DFT code, RPBE relaxation (16 atoms, 24 k-points, 11 steps): 74 s on 4 vCPUs (Intel Xeon)"}], "GGAs with dispersion forces": [{"method": "BEEF-vdW", "program": "VASP 6.6.1", "values": {"volume": 34.36, "a": 8.018, "b": 11.055, "c": 13.058, "β": 108.21}, "minus_measured": {"volume": 3.58, "a": 0.268, "b": 0.479, "c": 0.431, "β": 0.34}, "volume_above_measured_percent": 11.6}, {"method": "optB86b-vdW", "program": "VASP 6.6.1", "values": {"volume": 30.31, "a": 7.752, "b": 10.398, "c": 12.709, "β": 108.79}, "minus_measured": {"volume": -0.47, "a": 0.002, "b": -0.178, "c": 0.082, "β": 0.92}, "volume_above_measured_percent": -1.5}, {"method": "optB88-vdW", "program": "VASP 6.6.1", "values": {"volume": 30.78, "a": 7.791, "b": 10.439, "c": 12.814, "β": 109.08}, "minus_measured": {"volume": 0.0, "a": 0.041, "b": -0.137, "c": 0.187, "β": 1.21}, "volume_above_measured_percent": 0.0}, {"method": "PBE+D3", "program": "our DFT code", "values": {"volume": 29.85, "a": 7.702, "b": 10.355, "c": 12.641, "β": 108.63}, "minus_measured": {"volume": -0.93, "a": -0.048, "b": -0.221, "c": 0.014, "β": 0.76}, "volume_above_measured_percent": -3.0, "vCPU_hours": 0.29, "longest_run": "Our DFT code, PBE+D3 relaxation (16 atoms, 24 k-points, 9 steps): 51 s on 4 vCPUs (Intel Xeon)"}, {"method": "rev-vdW-DF2", "program": "VASP 6.6.1", "values": {"volume": 30.54, "a": 7.766, "b": 10.439, "c": 12.725, "β": 108.72}, "minus_measured": {"volume": -0.24, "a": 0.016, "b": -0.137, "c": 0.098, "β": 0.85}, "volume_above_measured_percent": -0.8}, {"method": "revPBE+D3", "program": "our DFT code", "values": {"volume": 29.13, "a": 7.652, "b": 10.229, "c": 12.576, "β": 108.73}, "minus_measured": {"volume": -1.65, "a": -0.098, "b": -0.347, "c": -0.051, "β": 0.86}, "volume_above_measured_percent": -5.4, "vCPU_hours": 0.3, "longest_run": "Our DFT code, revPBE+D3 relaxation (16 atoms, 24 k-points, 10 steps): 56 s on 4 vCPUs (Intel Xeon)"}, {"method": "rVV10", "program": "VASP 6.6.1", "values": {"volume": 30.92, "a": 7.801, "b": 10.423, "c": 12.897, "β": 109.36}, "minus_measured": {"volume": 0.14, "a": 0.051, "b": -0.153, "c": 0.27, "β": 1.49}, "volume_above_measured_percent": 0.4}, {"method": "vdW-DF-cx", "program": "VASP 6.6.1", "values": {"volume": 30.31, "a": 7.744, "b": 10.442, "c": 12.626, "β": 108.21}, "minus_measured": {"volume": -0.47, "a": -0.006, "b": -0.134, "c": -0.001, "β": 0.34}, "volume_above_measured_percent": -1.5}, {"method": "vdW-DF2", "program": "VASP 6.6.1", "values": {"volume": 34.07, "a": 8.08, "b": 10.706, "c": 13.416, "β": 110.04}, "minus_measured": {"volume": 3.29, "a": 0.33, "b": 0.13, "c": 0.789, "β": 2.17}, "volume_above_measured_percent": 10.7}, {"method": "vdW-DF3-opt2", "program": "VASP 6.6.1", "values": {"volume": 30.02, "a": 7.725, "b": 10.361, "c": 12.686, "β": 108.9}, "minus_measured": {"volume": -0.76, "a": -0.025, "b": -0.215, "c": 0.059, "β": 1.03}, "volume_above_measured_percent": -2.5}], "meta-GGAs": [{"method": "LAK", "program": "VASP 6.6.1", "values": {"volume": 32.23, "a": 7.85, "b": 10.737, "c": 12.923, "β": 108.77}, "minus_measured": {"volume": 1.45, "a": 0.1, "b": 0.161, "c": 0.296, "β": 0.9}, "volume_above_measured_percent": 4.7}, {"method": "MS2", "program": "VASP 6.6.1", "values": {"volume": 32.12, "a": 7.819, "b": 10.883, "c": 12.653, "β": 107.32}, "minus_measured": {"volume": 1.34, "a": 0.069, "b": 0.307, "c": 0.026, "β": -0.55}, "volume_above_measured_percent": 4.4}, {"method": "revTPSS", "program": "VASP 6.6.1", "values": {"volume": 32.85, "a": 7.859, "b": 11.013, "c": 12.696, "β": 106.92}, "minus_measured": {"volume": 2.07, "a": 0.109, "b": 0.437, "c": 0.069, "β": -0.95}, "volume_above_measured_percent": 6.7}, {"method": "r²SCAN", "program": "our DFT code", "values": {"volume": 32.0, "a": 7.845, "b": 10.757, "c": 12.768, "β": 108.11}, "minus_measured": {"volume": 1.22, "a": 0.095, "b": 0.181, "c": 0.141, "β": 0.24}, "volume_above_measured_percent": 4.0, "vCPU_hours": 0.41, "longest_run": "Our DFT code, r²SCAN single point with band energies (16 atoms, 24 k-points, bands at 37 k-points): 29 s on 16 vCPUs (Intel Xeon)"}, {"method": "r²SCAN", "program": "VASP 6.6.1", "values": {"volume": 31.95, "a": 7.841, "b": 10.75, "c": 12.761, "β": 108.08}, "minus_measured": {"volume": 1.17, "a": 0.091, "b": 0.174, "c": 0.134, "β": 0.21}, "volume_above_measured_percent": 3.8}, {"method": "r²SCAN", "program": "ABINIT 10.8.3", "values": {"volume": 32.03, "a": 7.844, "b": 10.763, "c": 12.763, "β": 107.98}, "minus_measured": {"volume": 1.25, "a": 0.094, "b": 0.187, "c": 0.136, "β": 0.11}, "volume_above_measured_percent": 4.0}, {"method": "r²SCAN+D3", "program": "our DFT code", "values": {"volume": 30.23, "a": 7.72, "b": 10.449, "c": 12.67, "β": 108.8}, "minus_measured": {"volume": -0.55, "a": -0.03, "b": -0.127, "c": 0.043, "β": 0.93}, "volume_above_measured_percent": -1.8, "vCPU_hours": 0.76, "longest_run": "Our DFT code, r²SCAN+D3 single point with band energies (16 atoms, 24 k-points, bands at 58 k-points): 1.8 min on 16 vCPUs (Intel Xeon)"}, {"method": "r²SCAN+D4", "program": "our DFT code", "values": {"volume": 30.86, "a": 7.766, "b": 10.553, "c": 12.707, "β": 108.53}, "minus_measured": {"volume": 0.08, "a": 0.016, "b": -0.023, "c": 0.08, "β": 0.66}, "volume_above_measured_percent": 0.3, "vCPU_hours": 0.94, "longest_run": "Our DFT code, r²SCAN+D4 single point with band energies (16 atoms, 24 k-points, bands at 58 k-points): 1.7 min on 16 vCPUs (Intel Xeon)"}, {"method": "r²SCAN+rVV10", "program": "our DFT code", "values": {"volume": 30.25, "a": 7.72, "b": 10.449, "c": 12.673, "β": 108.74}, "minus_measured": {"volume": -0.53, "a": -0.03, "b": -0.127, "c": 0.046, "β": 0.87}, "volume_above_measured_percent": -1.7, "vCPU_hours": 0.43, "longest_run": "Our DFT code, r²SCAN+rVV10 single point with band energies (16 atoms, 24 k-points, bands at 10 k-points): 23 s on 16 vCPUs (AMD EPYC)"}, {"method": "SCAN", "program": "VASP 6.6.1", "values": {"volume": 31.42, "a": 7.802, "b": 10.67, "c": 12.704, "β": 108.08}, "minus_measured": {"volume": 0.64, "a": 0.052, "b": 0.094, "c": 0.077, "β": 0.21}, "volume_above_measured_percent": 2.1}], "hybrid functionals": [{"method": "B3LYP", "program": "our DFT code", "values": {"volume": 36.19, "a": 8.027, "b": 11.573, "c": 13.051, "β": 107.21}, "minus_measured": {"volume": 5.41, "a": 0.277, "b": 0.997, "c": 0.424, "β": -0.66}, "volume_above_measured_percent": 17.6, "vCPU_hours": 2.4, "longest_run": "Our DFT code, B3LYP relaxation (16 atoms, 12 k-points, 10 steps): 3.3 min on 16 vCPUs (Intel Xeon)"}, {"method": "HSE06", "program": "our DFT code", "values": {"volume": 33.55, "a": 7.867, "b": 11.195, "c": 12.731, "β": 106.76}, "minus_measured": {"volume": 2.77, "a": 0.117, "b": 0.619, "c": 0.104, "β": -1.11}, "volume_above_measured_percent": 9.0, "vCPU_hours": 1.5, "longest_run": "Our DFT code, HSE06 relaxation (16 atoms, 12 k-points, 8 steps): 3.4 min on 16 vCPUs (AMD EPYC)"}, {"method": "HSE06", "program": "VASP 6.6.1", "values": {"volume": 33.51, "a": 7.871, "b": 11.233, "c": 12.705, "β": 107.35}, "minus_measured": {"volume": 2.73, "a": 0.121, "b": 0.657, "c": 0.078, "β": -0.52}, "volume_above_measured_percent": 8.9}, {"method": "HSE06+D3", "program": "our DFT code", "values": {"volume": 28.52, "a": 7.594, "b": 10.192, "c": 12.466, "β": 108.94}, "minus_measured": {"volume": -2.26, "a": -0.156, "b": -0.384, "c": -0.161, "β": 1.07}, "volume_above_measured_percent": -7.4, "vCPU_hours": 1.3, "longest_run": "Our DFT code, HSE06 single point with band energies (16 atoms, 30 k-points, bands at 5 k-points): 95 s on 16 vCPUs (Intel Xeon)"}, {"method": "HSEsol", "program": "our DFT code", "values": {"volume": 31.07, "a": 7.737, "b": 10.727, "c": 12.539, "β": 107.18}, "minus_measured": {"volume": 0.29, "a": -0.013, "b": 0.151, "c": -0.088, "β": -0.69}, "volume_above_measured_percent": 0.9, "vCPU_hours": 7.1, "longest_run": "Our DFT code, HSEsol relaxation (16 atoms, 12 k-points, 9 steps): 21 min on 16 vCPUs (Intel Xeon)"}, {"method": "PBE0", "program": "our DFT code", "values": {"volume": 33.47, "a": 7.871, "b": 11.17, "c": 12.725, "β": 106.82}, "minus_measured": {"volume": 2.69, "a": 0.121, "b": 0.594, "c": 0.098, "β": -1.05}, "volume_above_measured_percent": 8.7, "vCPU_hours": 1.0, "longest_run": "Our DFT code, PBE0 relaxation (16 atoms, 12 k-points, 8 steps): 85 s on 16 vCPUs (AMD EPYC)"}, {"method": "r²SCAN0", "program": "our DFT code", "values": {"volume": 31.95, "a": 7.819, "b": 10.819, "c": 12.676, "β": 107.55}, "minus_measured": {"volume": 1.17, "a": 0.069, "b": 0.243, "c": 0.049, "β": -0.32}, "volume_above_measured_percent": 3.8, "vCPU_hours": 1.7, "longest_run": "Our DFT code, r²SCAN0 relaxation (16 atoms, 12 k-points, 9 steps): 2.5 min on 16 vCPUs (Intel Xeon)"}, {"method": "r²SCANh", "program": "our DFT code", "values": {"volume": 32.02, "a": 7.839, "b": 10.787, "c": 12.728, "β": 107.79}, "minus_measured": {"volume": 1.24, "a": 0.089, "b": 0.211, "c": 0.101, "β": -0.08}, "volume_above_measured_percent": 4.0, "vCPU_hours": 1.4, "longest_run": "Our DFT code, r²SCANh relaxation (16 atoms, 12 k-points, 8 steps): 1.8 min on 16 vCPUs (Intel Xeon)"}]}, "without_a_value": [{"methods": ["r²SCAN-L in VASP"], "why": "It gave no result. The electrons did not reach self-consistency."}, {"methods": ["OFR2 in VASP"], "why": "Our set-up doesn't run it."}]}